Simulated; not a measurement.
{"formula": "PbS", "space_group": "Fm-3m", "property": "heat capacity and entropy", "units": {"heat capacity": "J/(K·mol of atoms)", "standard entropy": "J/(K·mol of atoms)"}, "notes": ["A measured heat capacity is at constant pressure, and so tends to lie above one at constant volume. It also includes any share of the spins and of the conduction electrons.", "A measured entropy includes any share of the spins and of the conduction electrons, and what expansion adds, which a value at a fixed volume leaves out.", "The starting structure is a measured one from the Crystallography Open Database, with 2 atoms in the primitive cell.", "A method without structure_from relaxed the crystal itself. Its time sums all of its runs on this crystal, with any search of magnetic orders. A method with structure_from starts from that ground state, whose runs its time leaves out, and so does one with relaxed_again_from, which then relaxes the crystal by its own method. Runs on elements and free atoms, which many crystals share, are mostly left out too. Machines differ, so like runs' times can differ severalfold. K-points are counted before symmetry."], "measured": [{"quantity": "heat capacity", "value": 24.75, "conditions": "at 298 K", "source": "quoted by the CRC Handbook of Chemistry and Physics, 2000"}, {"quantity": "standard entropy", "value": 45.85, "conditions": "at 298 K", "source": "assessed by Robie and Hemingway, U.S. Geological Survey Bulletin 2131, 1995"}], "calculated": {"learned potentials": [{"method": "PET-MAD", "program": "the learned potential PET-MAD", "relaxed_again_from": "r²SCAN+rVV10", "calculation": "harmonic phonons in a learned potential", "qualified_as": {"heat capacity": "harmonic, at constant volume, on a structure that the potential relaxed and DFT didn't, at 298 K", "standard entropy": "harmonic, on a structure that the potential relaxed and DFT didn't, at 298 K"}, "values": {"heat capacity": 24.2, "standard entropy": 46.5}, "minus_measured": {"heat capacity": -0.6, "standard entropy": 0.6}, "vCPU_hours": 0.021, "longest_run": "phonopy, phonon spectrum and thermal properties from given force constants (2 atoms): 2 s on 4 vCPUs (AMD EPYC)"}, {"method": "PET-OMAD", "program": "the learned potential PET-OMAD", "relaxed_again_from": "r²SCAN+rVV10", "calculation": "harmonic phonons in a learned potential", "qualified_as": {"heat capacity": "harmonic, at constant volume, on a structure that the potential relaxed and DFT didn't, at 298 K", "standard entropy": "harmonic, on a structure that the potential relaxed and DFT didn't, at 298 K"}, "values": {"heat capacity": 24.2, "standard entropy": 46.7}, "minus_measured": {"heat capacity": -0.6, "standard entropy": 0.9}, "vCPU_hours": 0.021, "longest_run": "phonopy, phonon spectrum and thermal properties from given force constants (2 atoms): 2 s on 4 vCPUs (AMD EPYC)"}, {"method": "PET-OMAD, quasi-harmonic to first order, at constant pressure, on a structure that the potential relaxed and DFT didn't, at 300 K", "program": "the learned potential PET-OMAD", "relaxed_again_from": "r²SCAN+rVV10", "calculation": "quasi-harmonic phonons in a learned potential", "values": {"heat capacity": 25.5}, "minus_measured": {"heat capacity": 0.8}, "vCPU_hours": 0.036, "longest_run": "The learned potential PET-OMAD, relaxation, and quasi-harmonic phonons in supercells (2-atom unit cell): 23 s on 4 vCPUs (AMD EPYC)"}, {"method": "PET-OMat", "program": "the learned potential PET-OMat", "relaxed_again_from": "r²SCAN+rVV10", "calculation": "harmonic phonons in a learned potential", "qualified_as": {"heat capacity": "harmonic, at constant volume, on a structure that the potential relaxed and DFT didn't, at 298 K", "standard entropy": "harmonic, on a structure that the potential relaxed and DFT didn't, at 298 K"}, "values": {"heat capacity": 24.3, "standard entropy": 47.1}, "minus_measured": {"heat capacity": -0.4, "standard entropy": 1.2}, "vCPU_hours": 0.024, "longest_run": "phonopy, phonon spectrum and thermal properties from given force constants (2 atoms): 2 s on 4 vCPUs (AMD EPYC)"}, {"method": "PET-OMat, quasi-harmonic to first order, at constant pressure, on a structure that the potential relaxed and DFT didn't, at 300 K", "program": "the learned potential PET-OMat", "relaxed_again_from": "r²SCAN+rVV10", "calculation": "quasi-harmonic phonons in a learned potential", "values": {"heat capacity": 26.0}, "minus_measured": {"heat capacity": 1.2}, "vCPU_hours": 0.03, "longest_run": "The learned potential PET-OMat, relaxation, and quasi-harmonic phonons in supercells (2-atom unit cell): 20 s on 4 vCPUs (Intel Xeon)"}], "GGAs": [{"method": "PBEsol, quasi-harmonic to first order, at constant pressure, with the electrons' part, if any, at 300 K, on the crystal relaxed again in that", "program": "The DFT code; the learned potential PET-OMAD; the learned potential PET-MAD; the learned potential PET-OMat", "relaxed_again_from": "r²SCAN+rVV10", "calculation": "quasi-harmonic phonons", "notes": ["Learned potentials only chose its wavevectors and screened its stability."], "values": {"heat capacity": 25.2}, "minus_measured": {"heat capacity": 0.4}, "vCPU_hours": 2.3, "longest_run": "PBEsol single point (12 atoms, 200 k-points, 532 eV cutoff): 35 s on 16 vCPUs (Intel Xeon)"}], "meta-GGAs": [{"method": "r²SCAN+rVV10, quasi-harmonic to first order, at constant pressure, with the electrons' part, if any, at 300 K", "program": "The DFT code; the learned potential PET-OMAD; the learned potential PET-MAD; the learned potential PET-OMat", "structure_from": "r²SCAN+rVV10", "calculation": "quasi-harmonic phonons", "notes": ["Learned potentials only chose its wavevectors and screened its stability."], "values": {"heat capacity": 25.4}, "minus_measured": {"heat capacity": 0.6}, "vCPU_hours": 10, "longest_run": "r²SCAN+rVV10 single point (12 atoms, 180 k-points, 525 eV cutoff): 2.3 min on 16 vCPUs (Intel Xeon)"}]}, "without_a_value": [{"methods": ["quasi-harmonic phonons in a learned potential (potential: PET-MAD)"], "why": "It ran, and gave no value of this that we count. Its report says: The expansion isn't settled, since some modes change so steeply with strain that the approximation fails by 300 K, as it does near a soft mode or in a very anharmonic crystal."}]}